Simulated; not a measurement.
{"formula": "BaO2", "space_group": "I4/mmm", "property": "formation and cohesive energy", "units": {"formation energy": "eV per atom", "cohesive energy": "eV per atom"}, "notes": ["A measured enthalpy of formation is usually for about 298 K, and from the elements in their standard states. It includes zero-point motion and the heat that the compound and its elements take up from 0 K, which a calculated formation energy leaves out.", "The measured volume is a single paper's, mostly at room temperature, and other papers' can differ from it by 1 or 2%.", "The starting structure is a measured one from the Crystallography Open Database, with 3 atoms in the primitive cell.", "A method without structure_from relaxed the crystal itself. Its time sums all of its runs on this crystal, with any search of magnetic orders. A method with structure_from starts from that ground state, whose runs its time leaves out, and so does one with relaxed_again_from, which then relaxes the crystal by its own method. Runs on elements and free atoms, which many crystals share, are mostly left out too. Machines differ, so like runs' times can differ severalfold. K-points are counted before symmetry."], "measured": [{"quantity": "enthalpy of formation", "value": -2.191, "conditions": "at room temperature, taken here to be of the form with space group I4/mmm", "source": "quoted by Friedrich et al., arXiv:1811.08952, 2018"}, {"quantity": "cohesive energy", "value": 4.55, "conditions": "as an enthalpy, which we made from the first enthalpy of formation above and the elements' measured enthalpies of atomisation at 298 K", "source": "for the elements, McBride et al., NASA Glenn Coefficients for Calculating Thermodynamic Properties of Individual Species, 2002; Cox et al., CODATA Key Values for Thermodynamics, 1989", "remark": "Vibrations, and the free atoms' spin–orbit coupling, usually put such a value below the cohesive energy that is calculated without them, most of all with light or with heavy elements."}], "calculated": {"the local density approximation": [{"method": "LDA", "program": "dft", "notes": ["Its PAW files were made for PBE, and in tests two programs' LDA formation energies typically differed by 0.01 eV per atom, and by 0.02 in oxides."], "values": {"formation energy": -2.254}, "minus_measured": {"formation energy": -0.063}, "volume_above_measured_percent": -6.6, "vCPU_hours": 0.023, "longest_run": "LDA relaxation (3 atoms, 200 k-points, 7 steps): 5 s on 4 vCPUs (Intel Xeon)"}], "GGAs": [{"method": "BLYP", "program": "dft", "values": {"formation energy": -1.956}, "minus_measured": {"formation energy": 0.235}, "volume_above_measured_percent": 7.8, "vCPU_hours": 0.024, "longest_run": "BLYP relaxation (3 atoms, 200 k-points, 8 steps): 6 s on 4 vCPUs (Intel Xeon)"}, {"method": "PBE", "program": "dft", "values": {"formation energy": -1.881}, "minus_measured": {"formation energy": 0.31}, "volume_above_measured_percent": 2.8, "vCPU_hours": 0.024, "longest_run": "PBE relaxation (3 atoms, 200 k-points, 8 steps): 5 s on 4 vCPUs (Intel Xeon)"}, {"method": "PBEsol", "program": "dft", "values": {"formation energy": -1.985}, "minus_measured": {"formation energy": 0.206}, "volume_above_measured_percent": -2.9, "vCPU_hours": 0.022, "longest_run": "PBEsol relaxation (3 atoms, 200 k-points, 6 steps): 4 s on 4 vCPUs (Intel Xeon)"}, {"method": "revPBE", "program": "dft", "values": {"formation energy": -1.721}, "minus_measured": {"formation energy": 0.47}, "volume_above_measured_percent": 6.7, "vCPU_hours": 0.024, "longest_run": "revPBE relaxation (3 atoms, 200 k-points, 7 steps): 5 s on 4 vCPUs (Intel Xeon)"}, {"method": "RPBE", "program": "dft", "values": {"formation energy": -1.71}, "minus_measured": {"formation energy": 0.481}, "volume_above_measured_percent": 8.2, "vCPU_hours": 0.024, "longest_run": "RPBE relaxation (3 atoms, 200 k-points, 7 steps): 5 s on 4 vCPUs (Intel Xeon)"}], "GGAs with dispersion forces": [{"method": "PBE+D3", "program": "dft", "values": {"formation energy": -1.991}, "minus_measured": {"formation energy": 0.2}, "volume_above_measured_percent": 0.2, "vCPU_hours": 0.024, "longest_run": "PBE+D3 relaxation (3 atoms, 200 k-points, 5 steps): 3 s on 4 vCPUs (Intel Xeon)"}, {"method": "revPBE+D3", "program": "dft", "values": {"formation energy": -1.922}, "minus_measured": {"formation energy": 0.269}, "volume_above_measured_percent": 1.6, "vCPU_hours": 0.026, "longest_run": "revPBE+D3 relaxation (3 atoms, 200 k-points, 6 steps): 5 s on 4 vCPUs (Intel Xeon)"}], "meta-GGAs": [{"method": "r²SCAN", "program": "dft", "values": {"formation energy": -2.087, "cohesive energy": 4.66}, "minus_measured": {"formation energy": 0.104, "cohesive energy": 0.11}, "volume_above_measured_percent": 0.5, "vCPU_hours": 0.048, "longest_run": "r²SCAN relaxation (3 atoms, 200 k-points, 7 steps): 12 s on 4 vCPUs (Intel Xeon)"}, {"method": "r²SCAN+D3", "program": "dft", "values": {"formation energy": -2.143}, "minus_measured": {"formation energy": 0.048}, "volume_above_measured_percent": -0.6, "vCPU_hours": 0.034, "longest_run": "r²SCAN+D3 relaxation (3 atoms, 200 k-points, 7 steps): 8 s on 4 vCPUs (Intel Xeon)"}, {"method": "r²SCAN+D4", "program": "dft", "values": {"formation energy": -2.134}, "minus_measured": {"formation energy": 0.057}, "volume_above_measured_percent": -0.3, "vCPU_hours": 0.031, "longest_run": "r²SCAN+D4 relaxation (3 atoms, 200 k-points, 6 steps): 6 s on 4 vCPUs (Intel Xeon)"}, {"method": "r²SCAN+rVV10", "program": "dft", "values": {"formation energy": -2.167, "cohesive energy": 4.81}, "minus_measured": {"formation energy": 0.024, "cohesive energy": 0.26}, "volume_above_measured_percent": -1.2, "vCPU_hours": 0.046, "longest_run": "r²SCAN+rVV10 relaxation (3 atoms, 200 k-points, 8 steps): 14 s on 4 vCPUs (Intel Xeon)"}], "hybrid functionals": [{"method": "B3LYP", "program": "dft", "values": {"formation energy": -2.039}, "minus_measured": {"formation energy": 0.152}, "volume_above_measured_percent": 4.4, "vCPU_hours": 0.21, "longest_run": "B3LYP relaxation (3 atoms, 5×5×5 k-mesh, 7 steps): 32 s on 16 vCPUs (AMD EPYC)"}, {"method": "HSE06", "program": "dft", "values": {"formation energy": -1.912}, "minus_measured": {"formation energy": 0.279}, "volume_above_measured_percent": 0.2, "vCPU_hours": 0.22, "longest_run": "HSE06 relaxation (3 atoms, 5×5×5 k-mesh, 6 steps): 35 s on 16 vCPUs (AMD EPYC)"}, {"method": "HSE06+D3", "program": "dft", "values": {"formation energy": -2.062}, "minus_measured": {"formation energy": 0.129}, "volume_above_measured_percent": -3.3, "vCPU_hours": 0.21, "longest_run": "HSE06+D3 relaxation (3 atoms, 5×5×5 k-mesh, 5 steps): 24 s on 16 vCPUs (AMD EPYC)"}, {"method": "HSEsol", "program": "dft", "values": {"formation energy": -2.013}, "minus_measured": {"formation energy": 0.178}, "volume_above_measured_percent": -3.7, "vCPU_hours": 0.39, "longest_run": "HSEsol relaxation (3 atoms, 5×5×5 k-mesh, 6 steps): 68 s on 16 vCPUs (Intel Xeon)"}, {"method": "PBE0", "program": "dft", "values": {"formation energy": -1.938}, "minus_measured": {"formation energy": 0.253}, "volume_above_measured_percent": 0.1, "vCPU_hours": 0.21, "longest_run": "PBE0 relaxation (3 atoms, 5×5×5 k-mesh, 5 steps): 27 s on 16 vCPUs (AMD EPYC)"}, {"method": "r²SCAN0", "program": "dft", "values": {"formation energy": -2.073}, "minus_measured": {"formation energy": 0.118}, "volume_above_measured_percent": -1.0, "vCPU_hours": 0.16, "longest_run": "r²SCAN0 relaxation (3 atoms, 5×5×5 k-mesh, 5 steps): 17 s on 16 vCPUs (AMD EPYC)"}, {"method": "r²SCANh", "program": "dft", "values": {"formation energy": -2.082}, "minus_measured": {"formation energy": 0.109}, "volume_above_measured_percent": -0.1, "vCPU_hours": 0.15, "longest_run": "r²SCANh relaxation (3 atoms, 5×5×5 k-mesh, 4 steps): 15 s on 16 vCPUs (AMD EPYC)"}]}}